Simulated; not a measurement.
{"formula": "RbI", "space_group": "Fm-3m", "property": "cell", "units": {"volume": "Å³ per atom", "a": "Å"}, "notes": ["The measured volume is a single paper's, mostly at room temperature, and other papers' can differ from it by 1 or 2%.", "A calculated cell leaves out zero-point and thermal expansion, unless its method names them.", "The starting structure is a measured one from the Crystallography Open Database, with 2 atoms in the primitive cell.", "A method without structure_from relaxed the crystal itself. Its time sums all of its runs on this crystal, with any search of magnetic orders. A method with structure_from starts from that ground state, whose runs its time leaves out, and so does one with relaxed_again_from, which then relaxes the crystal by its own method. Runs on elements and free atoms, which many crystals share, are mostly left out too. Machines differ, so like runs' times can differ severalfold. K-points are counted before symmetry."], "measured": [{"quantity": "volume", "value": 49.47, "conditions": "at an unlisted temperature", "source": "Wyckoff, Crystal Structures, volume 1, 1963; COD 9008710"}, {"quantity": "a", "value": 7.342, "conditions": "at an unlisted temperature", "source": "Wyckoff, Crystal Structures, volume 1, 1963; COD 9008710"}], "calculated": {"learned potentials": [{"method": "MACE-MPA-0 (a learned potential that was trained on PBE), at its own relaxed structure and not DFT's", "program": "UPET 0.3.1; MACE 0.3.16; ASE 3.30", "calculation": "a look by learned potentials", "values": {"volume": 51.73}, "minus_measured": {"volume": 2.26}, "vCPU_hours": 0.22, "longest_run": "The learned potentials MACE-MPA-0, PET-MAD, PET-OMat and PET-OMATPES, relaxation in each (16 atoms): 28 s on 4 vCPUs (AMD EPYC)", "time_is_shared_with": ["PET-MAD", "PET-OMATPES", "PET-OMat"]}, {"method": "PET-MAD (a learned potential that was trained on r²SCAN), at its own relaxed structure and not DFT's", "program": "UPET 0.3.1; MACE 0.3.16; ASE 3.30", "calculation": "a look by learned potentials", "values": {"volume": 50.52}, "minus_measured": {"volume": 1.05}, "vCPU_hours": 0.22, "longest_run": "The learned potentials MACE-MPA-0, PET-MAD, PET-OMat and PET-OMATPES, relaxation in each (16 atoms): 28 s on 4 vCPUs (AMD EPYC)", "time_is_shared_with": ["PET-OMATPES", "PET-OMat", "MACE-MPA-0"]}, {"method": "PET-OMat (a learned potential that was trained on PBE), at its own relaxed structure and not DFT's", "program": "UPET 0.3.1; MACE 0.3.16; ASE 3.30", "calculation": "a look by learned potentials", "values": {"volume": 52.55}, "minus_measured": {"volume": 3.08}, "vCPU_hours": 0.22, "longest_run": "The learned potentials MACE-MPA-0, PET-MAD, PET-OMat and PET-OMATPES, relaxation in each (16 atoms): 28 s on 4 vCPUs (AMD EPYC)", "time_is_shared_with": ["PET-MAD", "PET-OMATPES", "MACE-MPA-0"]}, {"method": "PET-OMATPES (a learned potential that was trained on r²SCAN), at its own relaxed structure and not DFT's", "program": "UPET 0.3.1; MACE 0.3.16; ASE 3.30", "calculation": "a look by learned potentials", "values": {"volume": 50.81}, "minus_measured": {"volume": 1.34}, "vCPU_hours": 0.22, "longest_run": "The learned potentials MACE-MPA-0, PET-MAD, PET-OMat and PET-OMATPES, relaxation in each (16 atoms): 28 s on 4 vCPUs (AMD EPYC)", "time_is_shared_with": ["PET-MAD", "PET-OMat", "MACE-MPA-0"]}], "the local density approximation": [{"method": "LDA", "program": "our DFT code", "values": {"volume": 44.84, "a": 7.105}, "minus_measured": {"volume": -4.63, "a": -0.237}, "volume_above_measured_percent": -9.4, "vCPU_hours": 0.039, "longest_run": "Our DFT code, LDA relaxation (2 atoms, 5×5×5 k-mesh, 6 steps): 12 s on 4 vCPUs (Intel Xeon)"}], "GGAs": [{"method": "AM05", "program": "VASP 6.6.1", "values": {"volume": 51.73, "a": 7.452}, "minus_measured": {"volume": 2.26, "a": 0.11}, "volume_above_measured_percent": 4.6}, {"method": "BLYP", "program": "our DFT code", "values": {"volume": 56.17, "a": 7.66}, "minus_measured": {"volume": 6.7, "a": 0.318}, "volume_above_measured_percent": 13.5, "vCPU_hours": 0.041, "longest_run": "Our DFT code, BLYP relaxation (2 atoms, 5×5×5 k-mesh, 8 steps): 20 s on 4 vCPUs (Intel Xeon)"}, {"method": "PBE", "program": "VASP 6.6.1", "values": {"volume": 52.52, "a": 7.49}, "minus_measured": {"volume": 3.05, "a": 0.148}, "volume_above_measured_percent": 6.2}, {"method": "PBE", "program": "our DFT code", "values": {"volume": 52.48, "a": 7.488}, "minus_measured": {"volume": 3.01, "a": 0.146}, "volume_above_measured_percent": 6.1, "vCPU_hours": 0.026, "longest_run": "Our DFT code, PBE relaxation (2 atoms, 7×7×7 k-mesh, 2 steps): 12 s on 4 vCPUs (Intel Xeon)"}, {"method": "PBEsol", "program": "our DFT code", "values": {"volume": 48.49, "a": 7.293}, "minus_measured": {"volume": -0.98, "a": -0.049}, "volume_above_measured_percent": -2.0, "vCPU_hours": 0.022, "longest_run": "Our DFT code, PBEsol relaxation (2 atoms, 5×5×5 k-mesh, 5 steps): 8 s on 4 vCPUs (Intel Xeon)"}, {"method": "PBEsol", "program": "VASP 6.6.1", "values": {"volume": 48.56, "a": 7.297}, "minus_measured": {"volume": -0.91, "a": -0.045}, "volume_above_measured_percent": -1.8}, {"method": "revPBE", "program": "our DFT code", "values": {"volume": 57.33, "a": 7.712}, "minus_measured": {"volume": 7.86, "a": 0.37}, "volume_above_measured_percent": 15.9, "vCPU_hours": 0.032, "longest_run": "Our DFT code, revPBE relaxation (2 atoms, 5×5×5 k-mesh, 8 steps): 13 s on 4 vCPUs (Intel Xeon)"}, {"method": "RPBE", "program": "our DFT code", "values": {"volume": 58.23, "a": 7.752}, "minus_measured": {"volume": 8.76, "a": 0.41}, "volume_above_measured_percent": 17.7, "vCPU_hours": 0.04, "longest_run": "Our DFT code, RPBE relaxation (2 atoms, 5×5×5 k-mesh, 8 steps): 18 s on 4 vCPUs (Intel Xeon)"}, {"method": "PBEsol, at 300 K with vibrations, on the crystal relaxed again in that", "program": "Our DFT code; the learned potential PET-OMAD; the learned potential PET-MAD; the learned potential PET-OMat", "relaxed_again_from": "r²SCAN+rVV10", "calculation": "quasi-harmonic phonons", "notes": ["Learned potentials only chose its wavevectors and screened its stability."], "values": {"volume": 50.36}, "details": {"volume": "and 48.50 without them"}, "minus_measured": {"volume": 0.89}, "vCPU_hours": 0.94, "longest_run": "Our DFT code, PBEsol single point (12 atoms, 25 k-points): 61 s on 4 vCPUs (Intel Xeon)"}], "GGAs with dispersion forces": [{"method": "BEEF-vdW", "program": "VASP 6.6.1", "values": {"volume": 54.08, "a": 7.563}, "minus_measured": {"volume": 4.61, "a": 0.221}, "volume_above_measured_percent": 9.3}, {"method": "optB86b-vdW", "program": "VASP 6.6.1", "values": {"volume": 48.73, "a": 7.305}, "minus_measured": {"volume": -0.74, "a": -0.037}, "volume_above_measured_percent": -1.5}, {"method": "optB88-vdW", "program": "VASP 6.6.1", "values": {"volume": 48.86, "a": 7.312}, "minus_measured": {"volume": -0.61, "a": -0.03}, "volume_above_measured_percent": -1.2}, {"method": "PBE+D3", "program": "our DFT code", "values": {"volume": 49.07, "a": 7.322}, "minus_measured": {"volume": -0.4, "a": -0.02}, "volume_above_measured_percent": -0.8, "vCPU_hours": 0.018, "longest_run": "Our DFT code, PBE+D3 relaxation (2 atoms, 7×7×7 k-mesh, 2 steps): 6 s on 4 vCPUs (Intel Xeon)"}, {"method": "rev-vdW-DF2", "program": "VASP 6.6.1", "values": {"volume": 49.0, "a": 7.319}, "minus_measured": {"volume": -0.47, "a": -0.023}, "volume_above_measured_percent": -0.9}, {"method": "revPBE+D3", "program": "our DFT code", "values": {"volume": 50.29, "a": 7.382}, "minus_measured": {"volume": 0.82, "a": 0.04}, "volume_above_measured_percent": 1.7, "vCPU_hours": 0.022, "longest_run": "Our DFT code, revPBE+D3 relaxation (2 atoms, 5×5×5 k-mesh, 4 steps): 7 s on 4 vCPUs (Intel Xeon)"}, {"method": "rVV10", "program": "VASP 6.6.1", "values": {"volume": 48.76, "a": 7.306}, "minus_measured": {"volume": -0.71, "a": -0.036}, "volume_above_measured_percent": -1.4}, {"method": "vdW-DF-cx", "program": "VASP 6.6.1", "values": {"volume": 49.44, "a": 7.34}, "minus_measured": {"volume": -0.03, "a": -0.002}, "volume_above_measured_percent": -0.1}, {"method": "vdW-DF2", "program": "VASP 6.6.1", "values": {"volume": 52.21, "a": 7.475}, "minus_measured": {"volume": 2.74, "a": 0.133}, "volume_above_measured_percent": 5.5}, {"method": "vdW-DF3-opt2", "program": "VASP 6.6.1", "values": {"volume": 48.17, "a": 7.277}, "minus_measured": {"volume": -1.3, "a": -0.065}, "volume_above_measured_percent": -2.6}], "meta-GGAs": [{"method": "LAK", "program": "VASP 6.6.1", "values": {"volume": 49.63, "a": 7.35}, "minus_measured": {"volume": 0.16, "a": 0.008}, "volume_above_measured_percent": 0.3}, {"method": "MS2", "program": "VASP 6.6.1", "values": {"volume": 50.18, "a": 7.377}, "minus_measured": {"volume": 0.71, "a": 0.035}, "volume_above_measured_percent": 1.4}, {"method": "revTPSS", "program": "VASP 6.6.1", "values": {"volume": 52.27, "a": 7.478}, "minus_measured": {"volume": 2.8, "a": 0.136}, "volume_above_measured_percent": 5.7}, {"method": "r²SCAN", "program": "our DFT code", "values": {"volume": 50.66, "a": 7.4}, "minus_measured": {"volume": 1.19, "a": 0.058}, "volume_above_measured_percent": 2.4, "vCPU_hours": 0.038, "longest_run": "Our DFT code, r²SCAN relaxation (2 atoms, 5×5×5 k-mesh, 4 steps): 11 s on 4 vCPUs (Intel Xeon)"}, {"method": "r²SCAN", "program": "VASP 6.6.1", "values": {"volume": 50.73, "a": 7.404}, "minus_measured": {"volume": 1.26, "a": 0.062}, "volume_above_measured_percent": 2.5}, {"method": "r²SCAN", "program": "ABINIT 10.8.3", "values": {"volume": 50.96, "a": 7.415}, "minus_measured": {"volume": 1.49, "a": 0.073}, "volume_above_measured_percent": 3.0}, {"method": "r²SCAN+D3", "program": "our DFT code", "values": {"volume": 49.16, "a": 7.327}, "minus_measured": {"volume": -0.31, "a": -0.015}, "volume_above_measured_percent": -0.6, "vCPU_hours": 0.043, "longest_run": "Our DFT code, r²SCAN+D3 relaxation (2 atoms, 5×5×5 k-mesh, 5 steps): 10 s on 4 vCPUs (Intel Xeon)"}, {"method": "r²SCAN+D4", "program": "our DFT code", "values": {"volume": 49.85, "a": 7.361}, "minus_measured": {"volume": 0.38, "a": 0.019}, "volume_above_measured_percent": 0.8, "vCPU_hours": 0.052, "longest_run": "Our DFT code, r²SCAN+D4 relaxation (2 atoms, 5×5×5 k-mesh, 4 steps): 15 s on 4 vCPUs (Intel Xeon)"}, {"method": "r²SCAN+rVV10", "program": "our DFT code", "values": {"volume": 48.69, "a": 7.303}, "minus_measured": {"volume": -0.78, "a": -0.039}, "volume_above_measured_percent": -1.6, "vCPU_hours": 0.08, "longest_run": "Our DFT code, r²SCAN+rVV10 relaxation (2 atoms, 5×5×5 k-mesh, 5 steps): 31 s on 4 vCPUs (Intel Xeon)"}, {"method": "r²SCAN+rVV10, at 300 K with vibrations", "program": "Our DFT code; the learned potential PET-OMAD; the learned potential PET-MAD; the learned potential PET-OMat", "structure_from": "r²SCAN+rVV10", "calculation": "quasi-harmonic phonons", "notes": ["Learned potentials only chose its wavevectors and screened its stability."], "values": {"volume": 50.16}, "details": {"volume": "and 48.69 without them"}, "minus_measured": {"volume": 0.69}, "vCPU_hours": 8.9, "longest_run": "Our DFT code, r²SCAN+rVV10 single point (12 atoms, 24 k-points): 5.5 min on 4 vCPUs (Intel Xeon)"}], "hybrid functionals": [{"method": "B3LYP", "program": "our DFT code", "values": {"volume": 54.32, "a": 7.574}, "minus_measured": {"volume": 4.85, "a": 0.232}, "volume_above_measured_percent": 9.8, "vCPU_hours": 0.22, "longest_run": "Our DFT code, B3LYP relaxation (2 atoms, 3×3×3 k-mesh, 5 steps): 25 s on 16 vCPUs (Intel Xeon)"}, {"method": "HSE06", "program": "our DFT code", "values": {"volume": 51.66, "a": 7.449}, "minus_measured": {"volume": 2.19, "a": 0.107}, "volume_above_measured_percent": 4.4, "vCPU_hours": 0.25, "longest_run": "Our DFT code, HSE06 relaxation (2 atoms, 3×3×3 k-mesh, 4 steps): 28 s on 16 vCPUs (Intel Xeon)"}, {"method": "HSE06", "program": "VASP 6.6.1", "values": {"volume": 51.75, "a": 7.453}, "minus_measured": {"volume": 2.28, "a": 0.111}, "volume_above_measured_percent": 4.6}, {"method": "HSE06+D3", "program": "our DFT code", "values": {"volume": 46.86, "a": 7.211}, "minus_measured": {"volume": -2.61, "a": -0.131}, "volume_above_measured_percent": -5.3, "vCPU_hours": 0.35, "longest_run": "Our DFT code, HSE06+D3 relaxation (2 atoms, 3×3×3 k-mesh, 4 steps): 39 s on 16 vCPUs (Intel Xeon)"}, {"method": "HSEsol", "program": "our DFT code", "values": {"volume": 48.69, "a": 7.303}, "minus_measured": {"volume": -0.78, "a": -0.039}, "volume_above_measured_percent": -1.6, "vCPU_hours": 0.15, "longest_run": "Our DFT code, HSEsol relaxation (2 atoms, 3×3×3 k-mesh, 4 steps): 20 s on 16 vCPUs (Intel Xeon)"}, {"method": "PBE0", "program": "our DFT code", "values": {"volume": 51.59, "a": 7.445}, "minus_measured": {"volume": 2.12, "a": 0.103}, "volume_above_measured_percent": 4.3, "vCPU_hours": 0.19, "longest_run": "Our DFT code, PBE0 relaxation (2 atoms, 3×3×3 k-mesh, 4 steps): 20 s on 16 vCPUs (Intel Xeon)"}, {"method": "r²SCAN0", "program": "our DFT code", "values": {"volume": 50.35, "a": 7.385}, "minus_measured": {"volume": 0.88, "a": 0.043}, "volume_above_measured_percent": 1.8, "vCPU_hours": 0.22, "longest_run": "Our DFT code, r²SCAN0 relaxation (2 atoms, 3×3×3 k-mesh, 4 steps): 29 s on 16 vCPUs (Intel Xeon)"}, {"method": "r²SCANh", "program": "our DFT code", "values": {"volume": 50.66, "a": 7.4}, "minus_measured": {"volume": 1.19, "a": 0.058}, "volume_above_measured_percent": 2.4, "vCPU_hours": 0.17, "longest_run": "Our DFT code, r²SCANh single point (2 atoms, 4×4×4 k-mesh): 18 s on 16 vCPUs (Intel Xeon)"}], "quantum Monte Carlo and coupled clusters": [{"method": "AFQMC", "program": "Our DFT code; VASP 6.6.1", "structure_from": "r²SCAN+rVV10", "calculation": "AFQMC on the volume", "qualified_as": {"volume": "in a supercell of 8 atoms, carried to the infinite crystal by the RPA"}, "uncertainty_of_the_calculation": {"volume": 0.63}, "notes": ["Our DFT code calculated the energy by auxiliary-field quantum Monte Carlo (AFQMC) at 44.05, 48.69 and 53.81 Å³ per atom, in a supercell of 8 atoms at one k-point, with a basis made from PBEsol's orbitals. VASP carried it to the infinite crystal by the random-phase approximation (RPA) on Hartree–Fock orbitals."], "values": {"volume": 48.33}, "minus_measured": {"volume": -1.14}}]}, "without_a_value": [{"methods": ["SCAN in VASP"], "why": "Our set-up doesn't run it."}, {"methods": ["r²SCAN-L in VASP"], "why": "Our set-up doesn't run it."}, {"methods": ["OFR2 in VASP"], "why": "Our set-up doesn't run it."}]}